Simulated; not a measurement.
{"formula": "CuInS2", "space_group": "I-42d", "property": "cell", "units": {"volume": "Å³ per atom", "a": "Å", "c": "Å"}, "notes": ["The measured volume is a single paper's, mostly at room temperature, and other papers' can differ from it by 1 or 2%.", "A calculated cell leaves out zero-point and thermal expansion, unless its method names them.", "The starting structure is a measured one from the Crystallography Open Database, with 8 atoms in the primitive cell.", "A method without structure_from relaxed the crystal itself. Its time sums all of its runs on this crystal, with any search of magnetic orders. A method with structure_from starts from that ground state, whose runs its time leaves out, and so does one with relaxed_again_from, which then relaxes the crystal by its own method. Runs on elements and free atoms, which many crystals share, are mostly left out too. Machines differ, so like runs' times can differ severalfold. K-points are counted before symmetry."], "measured": [{"quantity": "volume", "value": 21.2, "conditions": "at an unlisted temperature", "source": "Brandt et al., Solid State Communications, 1973; COD 9009929"}, {"quantity": "a", "value": 5.523, "conditions": "at an unlisted temperature", "source": "Brandt et al., Solid State Communications, 1973; COD 9009929"}, {"quantity": "c", "value": 11.12, "conditions": "at an unlisted temperature", "source": "Brandt et al., Solid State Communications, 1973; COD 9009929"}], "calculated": {"the local density approximation": [{"method": "LDA", "program": "our DFT code", "values": {"volume": 20.11, "a": 5.427, "c": 10.927}, "minus_measured": {"volume": -1.09, "a": -0.096, "c": -0.193}, "volume_above_measured_percent": -5.1, "vCPU_hours": 0.2, "longest_run": "Our DFT code, LDA relaxation (8 atoms, 245 k-points, 5 steps): 38 s on 4 vCPUs (Intel Xeon)"}], "GGAs": [{"method": "AM05", "program": "VASP 6.6.1", "values": {"volume": 20.89, "a": 5.498, "c": 11.056}, "minus_measured": {"volume": -0.31, "a": -0.025, "c": -0.064}, "volume_above_measured_percent": -1.5}, {"method": "BLYP", "program": "our DFT code", "values": {"volume": 23.28, "a": 5.699, "c": 11.47}, "minus_measured": {"volume": 2.08, "a": 0.176, "c": 0.35}, "volume_above_measured_percent": 9.8, "vCPU_hours": 0.2, "longest_run": "Our DFT code, BLYP relaxation (8 atoms, 245 k-points, 5 steps): 22 s on 4 vCPUs (AMD EPYC)"}, {"method": "PBE", "program": "VASP 6.6.1", "values": {"volume": 21.86, "a": 5.579, "c": 11.238}, "minus_measured": {"volume": 0.66, "a": 0.056, "c": 0.118}, "volume_above_measured_percent": 3.1}, {"method": "PBE", "program": "our DFT code", "values": {"volume": 21.84, "a": 5.577, "c": 11.236}, "minus_measured": {"volume": 0.64, "a": 0.054, "c": 0.116}, "volume_above_measured_percent": 3.0, "vCPU_hours": 0.15, "longest_run": "Our DFT code, PBE relaxation (8 atoms, 245 k-points, 5 steps): 18 s on 4 vCPUs (AMD EPYC)"}, {"method": "PBEsol", "program": "our DFT code", "values": {"volume": 20.75, "a": 5.483, "c": 11.046}, "minus_measured": {"volume": -0.45, "a": -0.04, "c": -0.074}, "volume_above_measured_percent": -2.1, "vCPU_hours": 0.15, "longest_run": "Our DFT code, PBEsol single point with band energies (8 atoms, 245 k-points, bands at 114 k-points): 20 s on 4 vCPUs (AMD EPYC)"}, {"method": "PBEsol", "program": "VASP 6.6.1", "values": {"volume": 20.76, "a": 5.485, "c": 11.042}, "minus_measured": {"volume": -0.44, "a": -0.038, "c": -0.078}, "volume_above_measured_percent": -2.1}, {"method": "revPBE", "program": "our DFT code", "values": {"volume": 22.44, "a": 5.627, "c": 11.337}, "minus_measured": {"volume": 1.24, "a": 0.104, "c": 0.217}, "volume_above_measured_percent": 5.8, "vCPU_hours": 0.24, "longest_run": "Our DFT code, revPBE single point with band energies (8 atoms, 245 k-points, bands at 114 k-points): 26 s on 4 vCPUs (Intel Xeon)"}, {"method": "RPBE", "program": "our DFT code", "values": {"volume": 22.67, "a": 5.647, "c": 11.376}, "minus_measured": {"volume": 1.47, "a": 0.124, "c": 0.256}, "volume_above_measured_percent": 6.9, "vCPU_hours": 0.2, "longest_run": "Our DFT code, RPBE relaxation (8 atoms, 147 k-points, 5 steps): 27 s on 4 vCPUs (Intel Xeon)"}], "GGAs with dispersion forces": [{"method": "BEEF-vdW", "program": "VASP 6.6.1", "values": {"volume": 22.34, "a": 5.62, "c": 11.319}, "minus_measured": {"volume": 1.14, "a": 0.097, "c": 0.199}, "volume_above_measured_percent": 5.4}, {"method": "optB86b-vdW", "program": "VASP 6.6.1", "values": {"volume": 21.37, "a": 5.535, "c": 11.16}, "minus_measured": {"volume": 0.17, "a": 0.012, "c": 0.04}, "volume_above_measured_percent": 0.8}, {"method": "optB88-vdW", "program": "VASP 6.6.1", "values": {"volume": 21.8, "a": 5.572, "c": 11.234}, "minus_measured": {"volume": 0.6, "a": 0.049, "c": 0.114}, "volume_above_measured_percent": 2.8}, {"method": "PBE+D3", "program": "our DFT code", "values": {"volume": 21.02, "a": 5.505, "c": 11.096}, "minus_measured": {"volume": -0.18, "a": -0.018, "c": -0.024}, "volume_above_measured_percent": -0.9, "vCPU_hours": 0.17, "longest_run": "Our DFT code, PBE+D3 relaxation (8 atoms, 245 k-points, 5 steps): 23 s on 4 vCPUs (AMD EPYC)"}, {"method": "rev-vdW-DF2", "program": "VASP 6.6.1", "values": {"volume": 21.47, "a": 5.544, "c": 11.177}, "minus_measured": {"volume": 0.27, "a": 0.021, "c": 0.057}, "volume_above_measured_percent": 1.3}, {"method": "revPBE+D3", "program": "our DFT code", "values": {"volume": 20.74, "a": 5.481, "c": 11.048}, "minus_measured": {"volume": -0.46, "a": -0.042, "c": -0.072}, "volume_above_measured_percent": -2.2, "vCPU_hours": 0.063, "longest_run": "Our DFT code, revPBE+D3 relaxation (8 atoms, 147 k-points, 5 steps): 15 s on 4 vCPUs (AMD EPYC)"}, {"method": "rVV10", "program": "VASP 6.6.1", "values": {"volume": 22.13, "a": 5.6, "c": 11.291}, "minus_measured": {"volume": 0.93, "a": 0.077, "c": 0.171}, "volume_above_measured_percent": 4.4}, {"method": "vdW-DF-cx", "program": "VASP 6.6.1", "values": {"volume": 21.03, "a": 5.506, "c": 11.102}, "minus_measured": {"volume": -0.17, "a": -0.017, "c": -0.018}, "volume_above_measured_percent": -0.8}, {"method": "vdW-DF2", "program": "VASP 6.6.1", "values": {"volume": 23.87, "a": 5.745, "c": 11.572}, "minus_measured": {"volume": 2.67, "a": 0.222, "c": 0.452}, "volume_above_measured_percent": 12.6}, {"method": "vdW-DF3-opt2", "program": "VASP 6.6.1", "values": {"volume": 21.35, "a": 5.534, "c": 11.156}, "minus_measured": {"volume": 0.15, "a": 0.011, "c": 0.036}, "volume_above_measured_percent": 0.7}], "meta-GGAs": [{"method": "LAK", "program": "VASP 6.6.1", "values": {"volume": 22.32, "a": 5.614, "c": 11.332}, "minus_measured": {"volume": 1.12, "a": 0.091, "c": 0.212}, "volume_above_measured_percent": 5.3}, {"method": "MS2", "program": "VASP 6.6.1", "values": {"volume": 21.24, "a": 5.524, "c": 11.138}, "minus_measured": {"volume": 0.04, "a": 0.001, "c": 0.018}, "volume_above_measured_percent": 0.2}, {"method": "revTPSS", "program": "VASP 6.6.1", "values": {"volume": 21.3, "a": 5.526, "c": 11.164}, "minus_measured": {"volume": 0.1, "a": 0.003, "c": 0.044}, "volume_above_measured_percent": 0.5}, {"method": "r²SCAN", "program": "our DFT code", "values": {"volume": 21.21, "a": 5.521, "c": 11.132}, "minus_measured": {"volume": 0.01, "a": -0.002, "c": 0.012}, "volume_above_measured_percent": 0.0, "vCPU_hours": 0.16, "longest_run": "Our DFT code, r²SCAN relaxation (8 atoms, 147 k-points, 4 steps): 66 s on 4 vCPUs (Intel Xeon)"}, {"method": "r²SCAN", "program": "VASP 6.6.1", "values": {"volume": 21.18, "a": 5.521, "c": 11.119}, "minus_measured": {"volume": -0.02, "a": -0.002, "c": -0.001}, "volume_above_measured_percent": -0.1}, {"method": "r²SCAN", "program": "ABINIT 10.8.3", "values": {"volume": 21.25, "a": 5.526, "c": 11.133}, "minus_measured": {"volume": 0.05, "a": 0.003, "c": 0.013}, "volume_above_measured_percent": 0.2}, {"method": "r²SCAN+D3", "program": "our DFT code", "values": {"volume": 20.88, "a": 5.491, "c": 11.078}, "minus_measured": {"volume": -0.32, "a": -0.032, "c": -0.042}, "volume_above_measured_percent": -1.5, "vCPU_hours": 0.099, "longest_run": "Our DFT code, r²SCAN+D3 relaxation (8 atoms, 147 k-points, 5 steps): 25 s on 4 vCPUs (AMD EPYC)"}, {"method": "r²SCAN+D4", "program": "our DFT code", "values": {"volume": 20.96, "a": 5.498, "c": 11.098}, "minus_measured": {"volume": -0.24, "a": -0.025, "c": -0.022}, "volume_above_measured_percent": -1.1, "vCPU_hours": 0.11, "longest_run": "Our DFT code, r²SCAN+D4 single point (8 atoms, 75 k-points, spin-polarised): 23 s on 4 vCPUs (Intel Xeon)"}, {"method": "r²SCAN+rVV10", "program": "our DFT code", "values": {"volume": 20.94, "a": 5.495, "c": 11.094}, "minus_measured": {"volume": -0.26, "a": -0.028, "c": -0.026}, "volume_above_measured_percent": -1.2, "vCPU_hours": 0.17, "longest_run": "Our DFT code, r²SCAN+rVV10 relaxation (8 atoms, 147 k-points, 4 steps): 44 s on 4 vCPUs (AMD EPYC)"}, {"method": "SCAN", "program": "VASP 6.6.1", "values": {"volume": 21.06, "a": 5.511, "c": 11.095}, "minus_measured": {"volume": -0.14, "a": -0.012, "c": -0.025}, "volume_above_measured_percent": -0.7}], "hybrid functionals": [{"method": "B3LYP", "program": "our DFT code", "values": {"volume": 22.64, "a": 5.647, "c": 11.36}, "minus_measured": {"volume": 1.44, "a": 0.124, "c": 0.24}, "volume_above_measured_percent": 6.8, "vCPU_hours": 1.5, "longest_run": "Our DFT code, B3LYP relaxation (8 atoms, 75 k-points, 5 steps): 1.7 min on 16 vCPUs (AMD EPYC)"}, {"method": "HSE06", "program": "our DFT code", "values": {"volume": 21.56, "a": 5.55, "c": 11.199}, "minus_measured": {"volume": 0.36, "a": 0.027, "c": 0.079}, "volume_above_measured_percent": 1.7, "vCPU_hours": 1.9, "longest_run": "Our DFT code, HSE06 relaxation (8 atoms, 75 k-points, 4 steps): 3.2 min on 16 vCPUs (AMD EPYC)"}, {"method": "HSE06+D3", "program": "our DFT code", "values": {"volume": 20.63, "a": 5.467, "c": 11.046}, "minus_measured": {"volume": -0.57, "a": -0.056, "c": -0.074}, "volume_above_measured_percent": -2.7, "vCPU_hours": 1.6, "longest_run": "Our DFT code, HSE06+D3 relaxation (8 atoms, 75 k-points, 5 steps): 94 s on 16 vCPUs (AMD EPYC)"}, {"method": "HSEsol", "program": "our DFT code", "values": {"volume": 20.78, "a": 5.481, "c": 11.068}, "minus_measured": {"volume": -0.42, "a": -0.042, "c": -0.052}, "volume_above_measured_percent": -2.0, "vCPU_hours": 1.4, "longest_run": "Our DFT code, HSEsol relaxation (8 atoms, 75 k-points, 4 steps): 78 s on 16 vCPUs (AMD EPYC)"}, {"method": "PBE0", "program": "our DFT code", "values": {"volume": 21.5, "a": 5.544, "c": 11.192}, "minus_measured": {"volume": 0.3, "a": 0.021, "c": 0.072}, "volume_above_measured_percent": 1.4, "vCPU_hours": 1.7, "longest_run": "Our DFT code, PBE0 relaxation (8 atoms, 75 k-points, 4 steps): 1.7 min on 16 vCPUs (AMD EPYC)"}, {"method": "r²SCAN0", "program": "our DFT code", "values": {"volume": 21.2, "a": 5.516, "c": 11.145}, "minus_measured": {"volume": 0.0, "a": -0.007, "c": 0.025}, "volume_above_measured_percent": 0.0, "vCPU_hours": 1.8, "longest_run": "Our DFT code, r²SCAN0 relaxation (8 atoms, 75 k-points, 4 steps): 2.5 min on 16 vCPUs (AMD EPYC)"}, {"method": "r²SCANh", "program": "our DFT code", "values": {"volume": 21.19, "a": 5.517, "c": 11.137}, "minus_measured": {"volume": -0.01, "a": -0.006, "c": 0.017}, "volume_above_measured_percent": -0.1, "vCPU_hours": 1.3, "longest_run": "Our DFT code, r²SCANh relaxation (8 atoms, 75 k-points, 4 steps): 89 s on 16 vCPUs (AMD EPYC)"}]}, "without_a_value": [{"methods": ["r²SCAN-L in VASP"], "why": "Our set-up doesn't run it."}, {"methods": ["OFR2 in VASP"], "why": "Our set-up doesn't run it."}]}